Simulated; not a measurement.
{"formula": "As4S3", "space_group": "Pnma", "property": "cell", "units": {"volume": "Å³ per atom", "a": "Å", "b": "Å", "c": "Å"}, "notes": ["The measured volume is a single paper's, mostly at room temperature, and other papers' can differ from it by 1 or 2%.", "A calculated cell leaves out zero-point and thermal expansion, unless its method names them.", "The starting structure is a measured one from the Crystallography Open Database, with 28 atoms in the primitive cell.", "Another known form has the same space group, so a measurement may be of that.", "A method without structure_from relaxed the crystal itself. Its time sums all of its runs on this crystal, with any search of magnetic orders. A method with structure_from starts from that ground state, whose runs its time leaves out, and so does one with relaxed_again_from, which then relaxes the crystal by its own method. Runs on elements and free atoms, which many crystals share, are mostly left out too. Machines differ, so like runs' times can differ severalfold. K-points are counted before symmetry."], "caution": "Some of these results are doubtful; see the notes after them.", "measured": [{"quantity": "volume", "value": 26.29, "conditions": "at an unlisted temperature", "source": "Journal of the Chemical Society A: Inorganic, Physical, Theoretical, page 1800, 1970; COD 9012835"}, {"quantity": "a", "value": 9.12, "conditions": "at an unlisted temperature", "source": "Journal of the Chemical Society A: Inorganic, Physical, Theoretical, page 1800, 1970; COD 9012835"}, {"quantity": "b", "value": 7.99, "conditions": "at an unlisted temperature", "source": "Journal of the Chemical Society A: Inorganic, Physical, Theoretical, page 1800, 1970; COD 9012835"}, {"quantity": "c", "value": 10.1, "conditions": "at an unlisted temperature", "source": "Journal of the Chemical Society A: Inorganic, Physical, Theoretical, page 1800, 1970; COD 9012835"}], "calculated": {"the local density approximation": [{"method": "LDA", "program": "our DFT code", "values": {"volume": 23.34, "a": 8.682, "b": 7.683, "c": 9.8}, "minus_measured": {"volume": -2.95, "a": -0.438, "b": -0.307, "c": -0.3}, "volume_above_measured_percent": -11.2, "vCPU_hours": 0.47, "longest_run": "Our DFT code, LDA single point (28 atoms, 3×3×3 k-mesh, spin-polarised): 41 s on 4 vCPUs (Intel Xeon)"}], "GGAs": [{"method": "AM05", "program": "VASP 6.6.1", "caution": "Some of these results are doubtful; see the notes after them.", "values": {"volume": 65.03}, "minus_measured": {"volume": 38.74}, "volume_above_measured_percent": 147.4}, {"method": "BLYP", "program": "our DFT code", "caution": "Some of these results are doubtful; see the notes after them.", "values": {"volume": 118.38}, "minus_measured": {"volume": 92.09}, "volume_above_measured_percent": 350.4, "vCPU_hours": 2.6, "longest_run": "Our DFT code, BLYP relaxation (28 atoms, 3×3×3 k-mesh, 25 steps): 5.5 min on 16 vCPUs (Intel Xeon)"}, {"method": "PBE", "program": "our DFT code", "caution": "Some of these results are doubtful; see the notes after them.", "values": {"volume": 34.54, "a": 9.639, "b": 8.9, "c": 11.274}, "minus_measured": {"volume": 8.25, "a": 0.519, "b": 0.91, "c": 1.174}, "volume_above_measured_percent": 31.4, "vCPU_hours": 0.55, "longest_run": "Our DFT code, PBE relaxation (28 atoms, 8 k-points, 8 steps): 60 s on 4 vCPUs (Intel Xeon)"}, {"method": "PBEsol", "program": "our DFT code", "values": {"volume": 25.65, "a": 8.929, "b": 7.939, "c": 10.132}, "minus_measured": {"volume": -0.64, "a": -0.191, "b": -0.051, "c": 0.032}, "volume_above_measured_percent": -2.4, "vCPU_hours": 0.64, "longest_run": "Our DFT code, PBEsol relaxation (28 atoms, 3×3×3 k-mesh, 12 steps): 61 s on 16 vCPUs (AMD EPYC)"}, {"method": "revPBE", "program": "our DFT code", "caution": "Some of these results are doubtful; see the notes after them.", "values": {"volume": 64.26}, "minus_measured": {"volume": 37.97}, "volume_above_measured_percent": 144.5, "vCPU_hours": 1.4, "longest_run": "Our DFT code, revPBE relaxation (28 atoms, 12 k-points, 11 steps): 2.0 min on 4 vCPUs (Intel Xeon)"}, {"method": "RPBE", "program": "our DFT code", "caution": "Some of these results are doubtful; see the notes after them.", "values": {"volume": 51.49, "a": 11.105, "b": 11.091, "c": 11.707}, "minus_measured": {"volume": 25.2, "a": 1.985, "b": 3.101, "c": 1.607}, "volume_above_measured_percent": 95.9, "vCPU_hours": 0.96, "longest_run": "Our DFT code, RPBE relaxation (28 atoms, 12 k-points, 12 steps): 1.7 min on 4 vCPUs (Intel Xeon)"}], "GGAs with dispersion forces": [{"method": "BEEF-vdW", "program": "VASP 6.6.1", "values": {"volume": 34.08, "a": 9.767, "b": 9.036, "c": 10.811}, "minus_measured": {"volume": 7.79, "a": 0.647, "b": 1.046, "c": 0.711}, "volume_above_measured_percent": 29.6}, {"method": "optB86b-vdW", "program": "VASP 6.6.1", "values": {"volume": 26.01, "a": 9.025, "b": 7.911, "c": 10.202}, "minus_measured": {"volume": -0.28, "a": -0.095, "b": -0.079, "c": 0.102}, "volume_above_measured_percent": -1.0}, {"method": "optB88-vdW", "program": "VASP 6.6.1", "values": {"volume": 26.78, "a": 9.081, "b": 8.016, "c": 10.301}, "minus_measured": {"volume": 0.49, "a": -0.039, "b": 0.026, "c": 0.201}, "volume_above_measured_percent": 1.9}, {"method": "PBE+D3", "program": "our DFT code", "values": {"volume": 24.73, "a": 8.85, "b": 7.786, "c": 10.05}, "minus_measured": {"volume": -1.56, "a": -0.27, "b": -0.204, "c": -0.05}, "volume_above_measured_percent": -5.9, "vCPU_hours": 0.51, "longest_run": "Our DFT code, PBE+D3 relaxation (28 atoms, 12 k-points, 7 steps): 70 s on 4 vCPUs (Intel Xeon)"}, {"method": "rev-vdW-DF2", "program": "VASP 6.6.1", "values": {"volume": 26.28, "a": 9.034, "b": 7.965, "c": 10.227}, "minus_measured": {"volume": -0.01, "a": -0.086, "b": -0.025, "c": 0.127}, "volume_above_measured_percent": 0.0}, {"method": "revPBE+D3", "program": "our DFT code", "values": {"volume": 22.93, "a": 8.663, "b": 7.525, "c": 9.85}, "minus_measured": {"volume": -3.36, "a": -0.457, "b": -0.465, "c": -0.25}, "volume_above_measured_percent": -12.8, "vCPU_hours": 0.68, "longest_run": "Our DFT code, revPBE+D3 single point (28 atoms, 3×3×3 k-mesh, spin-polarised): 95 s on 4 vCPUs (Intel Xeon)"}, {"method": "rVV10", "program": "VASP 6.6.1", "values": {"volume": 26.29, "a": 8.967, "b": 8.047, "c": 10.201}, "minus_measured": {"volume": 0.0, "a": -0.153, "b": 0.057, "c": 0.101}, "volume_above_measured_percent": 0.0}, {"method": "vdW-DF-cx", "program": "VASP 6.6.1", "values": {"volume": 25.3, "a": 8.946, "b": 7.825, "c": 10.121}, "minus_measured": {"volume": -0.99, "a": -0.174, "b": -0.165, "c": 0.021}, "volume_above_measured_percent": -3.7}, {"method": "vdW-DF2", "program": "VASP 6.6.1", "values": {"volume": 30.86, "a": 9.337, "b": 8.717, "c": 10.617}, "minus_measured": {"volume": 4.57, "a": 0.217, "b": 0.727, "c": 0.517}, "volume_above_measured_percent": 17.4}, {"method": "vdW-DF3-opt2", "program": "VASP 6.6.1", "values": {"volume": 25.78, "a": 8.979, "b": 7.927, "c": 10.142}, "minus_measured": {"volume": -0.51, "a": -0.141, "b": -0.063, "c": 0.042}, "volume_above_measured_percent": -1.9}], "meta-GGAs": [{"method": "LAK", "program": "VASP 6.6.1", "values": {"volume": 29.56, "a": 9.378, "b": 8.367, "c": 10.551}, "minus_measured": {"volume": 3.27, "a": 0.258, "b": 0.377, "c": 0.451}, "volume_above_measured_percent": 12.5}, {"method": "MS2", "program": "VASP 6.6.1", "values": {"volume": 29.74, "a": 9.41, "b": 8.314, "c": 10.645}, "minus_measured": {"volume": 3.45, "a": 0.29, "b": 0.324, "c": 0.545}, "volume_above_measured_percent": 13.2}, {"method": "OFR2", "program": "VASP 6.6.1", "values": {"volume": 26.78, "a": 9.197, "b": 7.956, "c": 10.249}, "minus_measured": {"volume": 0.49, "a": 0.077, "b": -0.034, "c": 0.149}, "volume_above_measured_percent": 1.9}, {"method": "r²SCAN", "program": "our DFT code", "values": {"volume": 29.19, "a": 9.406, "b": 8.264, "c": 10.514}, "minus_measured": {"volume": 2.9, "a": 0.286, "b": 0.274, "c": 0.414}, "volume_above_measured_percent": 11.0, "vCPU_hours": 0.42, "longest_run": "Our DFT code, r²SCAN relaxation (28 atoms, 3×3×3 k-mesh, 9 steps): 17 s on 16 vCPUs (AMD EPYC)"}, {"method": "r²SCAN", "program": "VASP 6.6.1", "values": {"volume": 29.28, "a": 9.403, "b": 8.267, "c": 10.547}, "minus_measured": {"volume": 2.99, "a": 0.283, "b": 0.277, "c": 0.447}, "volume_above_measured_percent": 11.4}, {"method": "r²SCAN+D3", "program": "our DFT code", "values": {"volume": 26.49, "a": 9.147, "b": 7.947, "c": 10.202}, "minus_measured": {"volume": 0.2, "a": 0.027, "b": -0.043, "c": 0.102}, "volume_above_measured_percent": 0.8, "vCPU_hours": 0.51, "longest_run": "Our DFT code, r²SCAN+D3 single point (28 atoms, 3×3×3 k-mesh, spin-polarised): 26 s on 16 vCPUs (Intel Xeon)"}, {"method": "r²SCAN+D4", "program": "our DFT code", "values": {"volume": 26.91, "a": 9.191, "b": 7.998, "c": 10.249}, "minus_measured": {"volume": 0.62, "a": 0.071, "b": 0.008, "c": 0.149}, "volume_above_measured_percent": 2.4, "vCPU_hours": 0.37, "H100_GPU_hours": 0.00083, "longest_run": "Our DFT code, r²SCAN+D4 relaxation (28 atoms, 3×3×3 k-mesh, 10 steps): 61 s on 4 vCPUs (AMD EPYC 9R45)"}, {"method": "r²SCAN+rVV10", "program": "our DFT code", "values": {"volume": 26.48, "a": 9.148, "b": 7.949, "c": 10.197}, "minus_measured": {"volume": 0.19, "a": 0.028, "b": -0.041, "c": 0.097}, "volume_above_measured_percent": 0.7, "vCPU_hours": 0.43, "H100_GPU_hours": 0.00093, "longest_run": "Our DFT code, r²SCAN+rVV10 single point (28 atoms, 3×3×3 k-mesh, spin-polarised): 46 s on 4 vCPUs (Intel Xeon 6975P-C)"}, {"method": "SCAN", "program": "VASP 6.6.1", "values": {"volume": 28.2, "a": 9.284, "b": 8.216, "c": 10.351}, "minus_measured": {"volume": 1.91, "a": 0.164, "b": 0.226, "c": 0.251}, "volume_above_measured_percent": 7.3}], "hybrid functionals": [{"method": "B3LYP", "program": "our DFT code", "caution": "Some of these results are doubtful; see the notes after them.", "values": {"volume": 65.38}, "minus_measured": {"volume": 39.09}, "volume_above_measured_percent": 148.7, "vCPU_hours": 5.0, "longest_run": "Our DFT code, B3LYP relaxation (28 atoms, 8 k-points, 20 steps): 6.2 min on 32 vCPUs (AMD EPYC)"}, {"method": "HSE06+D3", "program": "our DFT code", "values": {"volume": 24.31, "a": 8.864, "b": 7.678, "c": 10.002}, "minus_measured": {"volume": -1.98, "a": -0.256, "b": -0.312, "c": -0.098}, "volume_above_measured_percent": -7.5, "vCPU_hours": 1.5, "longest_run": "Our DFT code, HSE06+D3 relaxation (28 atoms, 8 k-points, 8 steps): 69 s on 32 vCPUs (AMD EPYC)"}, {"method": "HSEsol", "program": "our DFT code", "values": {"volume": 27.2, "a": 9.13, "b": 8.045, "c": 10.369}, "minus_measured": {"volume": 0.91, "a": 0.01, "b": 0.055, "c": 0.269}, "volume_above_measured_percent": 3.5, "vCPU_hours": 7.0, "longest_run": "Our DFT code, HSEsol relaxation (28 atoms, 8 k-points, 10 steps): 9.6 min on 32 vCPUs (AMD EPYC)"}, {"method": "PBE0", "program": "our DFT code", "caution": "Some of these results are doubtful; see the notes after them.", "values": {"volume": 33.73, "a": 9.707, "b": 8.6, "c": 11.313}, "minus_measured": {"volume": 7.44, "a": 0.587, "b": 0.61, "c": 1.213}, "volume_above_measured_percent": 28.3, "vCPU_hours": 2.1, "longest_run": "Our DFT code, PBE0 relaxation (28 atoms, 8 k-points, 10 steps): 1.8 min on 32 vCPUs (AMD EPYC)"}, {"method": "r²SCAN0", "program": "our DFT code", "values": {"volume": 29.47, "a": 9.446, "b": 8.261, "c": 10.573}, "minus_measured": {"volume": 3.18, "a": 0.326, "b": 0.271, "c": 0.473}, "volume_above_measured_percent": 12.1, "vCPU_hours": 2.2, "longest_run": "Our DFT code, r²SCAN0 relaxation (28 atoms, 8 k-points, 8 steps): 2.5 min on 32 vCPUs (Intel Xeon)"}, {"method": "r²SCANh", "program": "our DFT code", "values": {"volume": 29.31, "a": 9.427, "b": 8.251, "c": 10.552}, "minus_measured": {"volume": 3.02, "a": 0.307, "b": 0.261, "c": 0.452}, "volume_above_measured_percent": 11.5, "vCPU_hours": 1.5, "longest_run": "Our DFT code, r²SCANh relaxation (28 atoms, 8 k-points, 7 steps): 88 s on 32 vCPUs (AMD EPYC)"}]}, "without_a_value": [{"methods": ["revTPSS in VASP"], "why": "It gave no result. The structure did not settle into a minimum."}, {"methods": ["AFQMC on the volume"], "why": "Our set-up doesn't run it: The RPA that corrects AFQMC could outlast the 20 hours that a run is given here. That limit goes by the cell's volume and electrons, the number of its symmetry operations, and an estimate of its k-mesh, which changes in steps, so that a slightly larger cell can be within it."}], "notes_on_the_results": {"notes_on_several_methods": [{"methods": ["AM05", "BLYP", "revPBE", "RPBE", "B3LYP", "PBE0"], "note": "Its relaxation moved far from the starting structure, so its bonding may differ from the real crystal's."}, {"methods": ["AM05", "BLYP", "PBE", "revPBE", "RPBE", "B3LYP", "PBE0"], "note": "Its layers, chains or molecules are all but unbound in this functional, so its volume probably depends on where the relaxation stopped."}]}}